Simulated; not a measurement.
{"formula": "Sr2TiO4", "space_group": "I4/mmm", "property": "cell", "units": {"volume": "Å³ per atom", "a": "Å", "c": "Å"}, "notes": ["The measured volume is a single paper's, mostly at room temperature, and other papers' can differ from it by 1 or 2%.", "A calculated cell leaves out zero-point and thermal expansion, unless its method names them.", "The starting structure is a measured one from the Crystallography Open Database, with 7 atoms in the primitive cell.", "A method without structure_from relaxed the crystal itself. Its time sums all of its runs on this crystal, with any search of magnetic orders. A method with structure_from starts from that ground state, whose runs its time leaves out, and so does one with relaxed_again_from, which then relaxes the crystal by its own method. Runs on elements and free atoms, which many crystals share, are mostly left out too. Machines differ, so like runs' times can differ severalfold. K-points are counted before symmetry."], "measured": [{"quantity": "volume", "value": 13.58, "conditions": "at an unlisted temperature", "source": "Miwa et al., Journal of the European Ceramic Society, 2007; COD 1517788"}, {"quantity": "a", "value": 3.884, "conditions": "at an unlisted temperature", "source": "Miwa et al., Journal of the European Ceramic Society, 2007; COD 1517788"}, {"quantity": "c", "value": 12.6, "conditions": "at an unlisted temperature", "source": "Miwa et al., Journal of the European Ceramic Society, 2007; COD 1517788"}], "calculated": {"learned potentials": [{"method": "MACE-MPA-0 (a learned potential that was trained on PBE), at its own relaxed structure and not DFT's", "program": "UPET 0.3.1; MACE 0.3.16; ASE 3.30", "calculation": "a look by learned potentials", "values": {"volume": 14.0}, "minus_measured": {"volume": 0.42}, "vCPU_hours": 0.56, "longest_run": "The learned potentials MACE-MPA-0, PET-MAD, PET-OMat and PET-OMATPES, relaxation in each (8 atoms): 48 s on 4 vCPUs (AMD EPYC)", "time_is_shared_with": ["PET-MAD", "PET-OMATPES", "PET-OMat"]}, {"method": "PET-MAD (a learned potential that was trained on r²SCAN), at its own relaxed structure and not DFT's", "program": "UPET 0.3.1; MACE 0.3.16; ASE 3.30", "calculation": "a look by learned potentials", "values": {"volume": 13.63}, "minus_measured": {"volume": 0.05}, "vCPU_hours": 0.56, "longest_run": "The learned potentials MACE-MPA-0, PET-MAD, PET-OMat and PET-OMATPES, relaxation in each (8 atoms): 48 s on 4 vCPUs (AMD EPYC)", "time_is_shared_with": ["PET-OMATPES", "PET-OMat", "MACE-MPA-0"]}, {"method": "PET-OMat (a learned potential that was trained on PBE), at its own relaxed structure and not DFT's", "program": "UPET 0.3.1; MACE 0.3.16; ASE 3.30", "calculation": "a look by learned potentials", "values": {"volume": 13.95}, "minus_measured": {"volume": 0.37}, "vCPU_hours": 0.56, "longest_run": "The learned potentials MACE-MPA-0, PET-MAD, PET-OMat and PET-OMATPES, relaxation in each (8 atoms): 48 s on 4 vCPUs (AMD EPYC)", "time_is_shared_with": ["PET-MAD", "PET-OMATPES", "MACE-MPA-0"]}, {"method": "PET-OMATPES (a learned potential that was trained on r²SCAN), at its own relaxed structure and not DFT's", "program": "UPET 0.3.1; MACE 0.3.16; ASE 3.30", "calculation": "a look by learned potentials", "values": {"volume": 13.65}, "minus_measured": {"volume": 0.07}, "vCPU_hours": 0.56, "longest_run": "The learned potentials MACE-MPA-0, PET-MAD, PET-OMat and PET-OMATPES, relaxation in each (8 atoms): 48 s on 4 vCPUs (AMD EPYC)", "time_is_shared_with": ["PET-MAD", "PET-OMat", "MACE-MPA-0"]}], "the local density approximation": [{"method": "LDA", "program": "our DFT code", "values": {"volume": 12.96, "a": 3.831, "c": 12.365}, "minus_measured": {"volume": -0.62, "a": -0.053, "c": -0.235}, "volume_above_measured_percent": -4.5, "vCPU_hours": 0.039, "longest_run": "Our DFT code, LDA single point (7 atoms, 100 k-points, spin-polarised): 14 s on 4 vCPUs (Intel Xeon)"}], "GGAs": [{"method": "AM05", "program": "VASP 6.6.1", "values": {"volume": 13.46, "a": 3.88, "c": 12.518}, "minus_measured": {"volume": -0.12, "a": -0.004, "c": -0.082}, "volume_above_measured_percent": -0.9}, {"method": "BLYP", "program": "our DFT code", "values": {"volume": 14.29, "a": 3.956, "c": 12.779}, "minus_measured": {"volume": 0.71, "a": 0.072, "c": 0.179}, "volume_above_measured_percent": 5.2, "vCPU_hours": 0.037, "longest_run": "Our DFT code, BLYP single point (7 atoms, 100 k-points, spin-polarised): 12 s on 4 vCPUs (Intel Xeon)"}, {"method": "PBE", "program": "VASP 6.6.1", "values": {"volume": 13.88, "a": 3.919, "c": 12.656}, "minus_measured": {"volume": 0.3, "a": 0.035, "c": 0.056}, "volume_above_measured_percent": 2.3}, {"method": "PBE", "program": "our DFT code", "values": {"volume": 13.88, "a": 3.92, "c": 12.653}, "minus_measured": {"volume": 0.3, "a": 0.036, "c": 0.053}, "volume_above_measured_percent": 2.3, "vCPU_hours": 0.02, "longest_run": "Our DFT code, PBE relaxation (7 atoms, 100 k-points, 6 steps): 7 s on 4 vCPUs (Intel Xeon)"}, {"method": "PBEsol", "program": "our DFT code", "values": {"volume": 13.37, "a": 3.872, "c": 12.489}, "minus_measured": {"volume": -0.21, "a": -0.012, "c": -0.111}, "volume_above_measured_percent": -1.5, "vCPU_hours": 0.039, "longest_run": "Our DFT code, PBEsol single point (7 atoms, 100 k-points, spin-polarised): 15 s on 4 vCPUs (Intel Xeon)"}, {"method": "PBEsol", "program": "VASP 6.6.1", "values": {"volume": 13.38, "a": 3.872, "c": 12.496}, "minus_measured": {"volume": -0.2, "a": -0.012, "c": -0.104}, "volume_above_measured_percent": -1.4}, {"method": "revPBE", "program": "our DFT code", "values": {"volume": 14.2, "a": 3.95, "c": 12.741}, "minus_measured": {"volume": 0.62, "a": 0.066, "c": 0.141}, "volume_above_measured_percent": 4.6, "vCPU_hours": 0.07, "longest_run": "Our DFT code, revPBE relaxation (7 atoms, 100 k-points, 8 steps): 45 s on 4 vCPUs (Intel Xeon)"}, {"method": "RPBE", "program": "our DFT code", "values": {"volume": 14.31, "a": 3.961, "c": 12.774}, "minus_measured": {"volume": 0.73, "a": 0.077, "c": 0.174}, "volume_above_measured_percent": 5.4, "vCPU_hours": 0.07, "longest_run": "Our DFT code, RPBE relaxation (7 atoms, 100 k-points, 8 steps): 44 s on 4 vCPUs (Intel Xeon)"}], "GGAs with dispersion forces": [{"method": "BEEF-vdW", "program": "VASP 6.6.1", "values": {"volume": 14.04, "a": 3.931, "c": 12.723}, "minus_measured": {"volume": 0.46, "a": 0.047, "c": 0.123}, "volume_above_measured_percent": 3.4}, {"method": "optB86b-vdW", "program": "VASP 6.6.1", "values": {"volume": 13.58, "a": 3.887, "c": 12.583}, "minus_measured": {"volume": 0.0, "a": 0.003, "c": -0.017}, "volume_above_measured_percent": 0.0}, {"method": "optB88-vdW", "program": "VASP 6.6.1", "values": {"volume": 13.7, "a": 3.898, "c": 12.623}, "minus_measured": {"volume": 0.12, "a": 0.014, "c": 0.023}, "volume_above_measured_percent": 0.9}, {"method": "PBE+D3", "program": "our DFT code", "values": {"volume": 13.57, "a": 3.888, "c": 12.563}, "minus_measured": {"volume": -0.01, "a": 0.004, "c": -0.037}, "volume_above_measured_percent": -0.1, "vCPU_hours": 0.021, "longest_run": "Our DFT code, PBE+D3 relaxation (7 atoms, 100 k-points, 6 steps): 7 s on 4 vCPUs (Intel Xeon)"}, {"method": "rev-vdW-DF2", "program": "VASP 6.6.1", "values": {"volume": 13.61, "a": 3.89, "c": 12.593}, "minus_measured": {"volume": 0.03, "a": 0.006, "c": -0.007}, "volume_above_measured_percent": 0.3}, {"method": "revPBE+D3", "program": "our DFT code", "values": {"volume": 13.59, "a": 3.89, "c": 12.576}, "minus_measured": {"volume": 0.01, "a": 0.006, "c": -0.024}, "volume_above_measured_percent": 0.1, "vCPU_hours": 0.029, "longest_run": "Our DFT code, revPBE+D3 single point (7 atoms, 400 k-points): 8 s on 4 vCPUs (Intel Xeon)"}, {"method": "rVV10", "program": "VASP 6.6.1", "values": {"volume": 13.96, "a": 3.921, "c": 12.71}, "minus_measured": {"volume": 0.38, "a": 0.037, "c": 0.11}, "volume_above_measured_percent": 2.8}, {"method": "vdW-DF-cx", "program": "VASP 6.6.1", "values": {"volume": 13.47, "a": 3.877, "c": 12.544}, "minus_measured": {"volume": -0.11, "a": -0.007, "c": -0.056}, "volume_above_measured_percent": -0.8}, {"method": "vdW-DF2", "program": "VASP 6.6.1", "values": {"volume": 14.47, "a": 3.967, "c": 12.874}, "minus_measured": {"volume": 0.89, "a": 0.083, "c": 0.274}, "volume_above_measured_percent": 6.6}, {"method": "vdW-DF3-opt2", "program": "VASP 6.6.1", "values": {"volume": 13.54, "a": 3.884, "c": 12.572}, "minus_measured": {"volume": -0.04, "a": 0.0, "c": -0.028}, "volume_above_measured_percent": -0.2}], "meta-GGAs": [{"method": "LAK", "program": "VASP 6.6.1", "values": {"volume": 13.92, "a": 3.915, "c": 12.716}, "minus_measured": {"volume": 0.34, "a": 0.031, "c": 0.116}, "volume_above_measured_percent": 2.5}, {"method": "MS2", "program": "VASP 6.6.1", "values": {"volume": 13.57, "a": 3.885, "c": 12.583}, "minus_measured": {"volume": -0.01, "a": 0.001, "c": -0.017}, "volume_above_measured_percent": -0.1}, {"method": "revTPSS", "program": "VASP 6.6.1", "values": {"volume": 13.67, "a": 3.898, "c": 12.596}, "minus_measured": {"volume": 0.09, "a": 0.014, "c": -0.004}, "volume_above_measured_percent": 0.7}, {"method": "r²SCAN", "program": "our DFT code", "values": {"volume": 13.59, "a": 3.889, "c": 12.586}, "minus_measured": {"volume": 0.01, "a": 0.005, "c": -0.014}, "volume_above_measured_percent": 0.1, "vCPU_hours": 0.048, "longest_run": "Our DFT code, r²SCAN relaxation (7 atoms, 100 k-points, 5 steps): 25 s on 4 vCPUs (Intel Xeon)"}, {"method": "r²SCAN", "program": "VASP 6.6.1", "values": {"volume": 13.59, "a": 3.888, "c": 12.583}, "minus_measured": {"volume": 0.01, "a": 0.004, "c": -0.017}, "volume_above_measured_percent": 0.1}, {"method": "r²SCAN", "program": "ABINIT 10.8.3", "values": {"volume": 13.62, "a": 3.892, "c": 12.583}, "minus_measured": {"volume": 0.04, "a": 0.008, "c": -0.017}, "volume_above_measured_percent": 0.3}, {"method": "r²SCAN+D3", "program": "our DFT code", "values": {"volume": 13.45, "a": 3.875, "c": 12.542}, "minus_measured": {"volume": -0.13, "a": -0.009, "c": -0.058}, "volume_above_measured_percent": -0.9, "vCPU_hours": 0.062, "longest_run": "Our DFT code, r²SCAN+D3 relaxation (7 atoms, 100 k-points, 7 steps): 34 s on 4 vCPUs (Intel Xeon)"}, {"method": "r²SCAN+D4", "program": "our DFT code", "values": {"volume": 13.51, "a": 3.88, "c": 12.558}, "minus_measured": {"volume": -0.07, "a": -0.004, "c": -0.042}, "volume_above_measured_percent": -0.5, "vCPU_hours": 0.039, "longest_run": "Our DFT code, r²SCAN+D4 single point with band energies (7 atoms, 100 k-points, bands at 7 k-points): 12 s on 4 vCPUs (Intel Xeon)"}, {"method": "r²SCAN+rVV10", "program": "our DFT code", "values": {"volume": 13.47, "a": 3.876, "c": 12.552}, "minus_measured": {"volume": -0.11, "a": -0.008, "c": -0.048}, "volume_above_measured_percent": -0.8, "vCPU_hours": 0.082, "longest_run": "Our DFT code, r²SCAN+rVV10 single point (7 atoms, 100 k-points, spin-polarised): 29 s on 4 vCPUs (Intel Xeon)"}, {"method": "SCAN", "program": "VASP 6.6.1", "values": {"volume": 13.49, "a": 3.876, "c": 12.569}, "minus_measured": {"volume": -0.09, "a": -0.008, "c": -0.031}, "volume_above_measured_percent": -0.7}], "hybrid functionals": [{"method": "B3LYP", "program": "our DFT code", "values": {"volume": 13.85, "a": 3.914, "c": 12.663}, "minus_measured": {"volume": 0.27, "a": 0.03, "c": 0.063}, "volume_above_measured_percent": 2.0, "vCPU_hours": 0.99, "longest_run": "Our DFT code, B3LYP relaxation (7 atoms, 75 k-points, 6 steps): 2.1 min on 16 vCPUs (Intel Xeon)"}, {"method": "HSE06", "program": "our DFT code", "values": {"volume": 13.5, "a": 3.881, "c": 12.549}, "minus_measured": {"volume": -0.08, "a": -0.003, "c": -0.051}, "volume_above_measured_percent": -0.6, "vCPU_hours": 0.75, "longest_run": "Our DFT code, HSE06 relaxation (7 atoms, 75 k-points, 6 steps): 1.8 min on 16 vCPUs (Intel Xeon)"}, {"method": "HSE06", "program": "VASP 6.6.1", "values": {"volume": 13.51, "a": 3.882, "c": 12.55}, "minus_measured": {"volume": -0.07, "a": -0.002, "c": -0.05}, "volume_above_measured_percent": -0.5}, {"method": "HSE06+D3", "program": "our DFT code", "values": {"volume": 13.09, "a": 3.841, "c": 12.425}, "minus_measured": {"volume": -0.49, "a": -0.043, "c": -0.175}, "volume_above_measured_percent": -3.6, "vCPU_hours": 0.62, "longest_run": "Our DFT code, HSE06+D3 relaxation (7 atoms, 75 k-points, 6 steps): 65 s on 16 vCPUs (Intel Xeon)"}, {"method": "HSEsol", "program": "our DFT code", "values": {"volume": 13.16, "a": 3.849, "c": 12.436}, "minus_measured": {"volume": -0.42, "a": -0.035, "c": -0.164}, "volume_above_measured_percent": -3.1, "vCPU_hours": 0.31, "longest_run": "Our DFT code, HSEsol relaxation (7 atoms, 75 k-points, 6 steps): 39 s on 16 vCPUs (Intel Xeon)"}, {"method": "PBE0", "program": "our DFT code", "values": {"volume": 13.49, "a": 3.881, "c": 12.544}, "minus_measured": {"volume": -0.09, "a": -0.003, "c": -0.056}, "volume_above_measured_percent": -0.6, "vCPU_hours": 0.41, "longest_run": "Our DFT code, PBE0 relaxation (7 atoms, 75 k-points, 6 steps): 56 s on 16 vCPUs (Intel Xeon)"}, {"method": "r²SCAN0", "program": "our DFT code", "values": {"volume": 13.36, "a": 3.865, "c": 12.523}, "minus_measured": {"volume": -0.22, "a": -0.019, "c": -0.077}, "volume_above_measured_percent": -1.6, "vCPU_hours": 0.69, "longest_run": "Our DFT code, r²SCAN0 relaxation (7 atoms, 75 k-points, 6 steps): 2.0 min on 16 vCPUs (Intel Xeon)"}, {"method": "r²SCANh", "program": "our DFT code", "values": {"volume": 13.5, "a": 3.879, "c": 12.56}, "minus_measured": {"volume": -0.08, "a": -0.005, "c": -0.04}, "volume_above_measured_percent": -0.6, "vCPU_hours": 0.74, "longest_run": "Our DFT code, r²SCANh single point with band energies (7 atoms, 147 k-points, bands at 4 k-points): 2.1 min on 16 vCPUs (Intel Xeon)"}]}, "without_a_value": [{"methods": ["r²SCAN-L in VASP"], "why": "Our set-up doesn't run it."}, {"methods": ["OFR2 in VASP"], "why": "Our set-up doesn't run it."}]}